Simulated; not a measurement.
{"formula": "CaO", "space_group": "Fm-3m", "property": "heat capacity and entropy", "units": {"heat capacity": "J/(K·mol of atoms)", "standard entropy": "J/(K·mol of atoms)"}, "notes": ["A measured heat capacity is at constant pressure, and so tends to lie above one at constant volume. It also includes any share of the spins and of the conduction electrons.", "A measured entropy includes any share of the spins and of the conduction electrons, and what expansion adds, which a value at a fixed volume leaves out.", "The starting structure is a measured one from the Crystallography Open Database, with 2 atoms in the primitive cell.", "A method without structure_from relaxed the crystal itself. Its time sums all of its runs on this crystal, with any search of magnetic orders. A method with structure_from starts from that ground state, whose runs its time leaves out, and so does one with relaxed_again_from, which then relaxes the crystal by its own method. Runs on elements and free atoms, which many crystals share, are mostly left out too. Machines differ, so like runs' times can differ severalfold. K-points are counted before symmetry."], "measured": [{"quantity": "heat capacity", "value": 21.1, "conditions": "at 300 K", "source": "quoted by Nath et al., arXiv:1603.06924, 2016"}, {"quantity": "standard entropy", "value": 19.05, "conditions": "at 298 K, from a thermochemical table", "source": "quoted by the CRC Handbook of Chemistry and Physics, 2000"}], "calculated": {"learned potentials": [{"method": "PET-MAD", "program": "the learned potential PET-MAD", "relaxed_again_from": "r²SCAN", "calculation": "harmonic phonons in a learned potential", "qualified_as": {"heat capacity": "harmonic, at constant volume, on a structure that the potential relaxed and DFT didn't, at 298 K", "standard entropy": "harmonic, on a structure that the potential relaxed and DFT didn't, at 298 K"}, "values": {"heat capacity": 21.0, "standard entropy": 20.3}, "minus_measured": {"heat capacity": -0.1, "standard entropy": 1.2}, "vCPU_hours": 0.029, "longest_run": "phonopy, phonon spectrum and thermal properties from given force constants (2 atoms): 1 s on 4 vCPUs (Intel Xeon)"}, {"method": "PET-MAD, quasi-harmonic to first order, at constant pressure, on a structure that the potential relaxed and DFT didn't, at 300 K", "program": "the learned potential PET-MAD", "relaxed_again_from": "r²SCAN", "calculation": "quasi-harmonic phonons in a learned potential", "values": {"heat capacity": 21.5}, "minus_measured": {"heat capacity": 0.4}, "vCPU_hours": 0.057, "longest_run": "The learned potential PET-MAD, relaxation, and quasi-harmonic phonons in supercells (2-atom unit cell): 39 s on 4 vCPUs (AMD EPYC)"}, {"method": "PET-OMAD", "program": "the learned potential PET-OMAD", "relaxed_again_from": "r²SCAN", "calculation": "harmonic phonons in a learned potential", "qualified_as": {"heat capacity": "harmonic, at constant volume, on a structure that the potential relaxed and DFT didn't, at 298 K", "standard entropy": "harmonic, on a structure that the potential relaxed and DFT didn't, at 298 K"}, "values": {"heat capacity": 21.2, "standard entropy": 20.8}, "minus_measured": {"heat capacity": 0.1, "standard entropy": 1.8}, "vCPU_hours": 0.021, "longest_run": "phonopy, phonon spectrum and thermal properties from given force constants (2 atoms): 1 s on 4 vCPUs (Intel Xeon)"}, {"method": "PET-OMAD, quasi-harmonic to first order, at constant pressure, on a structure that the potential relaxed and DFT didn't, at 300 K", "program": "the learned potential PET-OMAD", "relaxed_again_from": "r²SCAN", "calculation": "quasi-harmonic phonons in a learned potential", "values": {"heat capacity": 21.6}, "minus_measured": {"heat capacity": 0.5}, "vCPU_hours": 0.043, "longest_run": "The learned potential PET-OMAD, relaxation, and quasi-harmonic phonons in supercells (2-atom unit cell): 31 s on 4 vCPUs (AMD EPYC)"}, {"method": "PET-OMat", "program": "the learned potential PET-OMat", "relaxed_again_from": "r²SCAN", "calculation": "harmonic phonons in a learned potential", "qualified_as": {"heat capacity": "harmonic, at constant volume, on a structure that the potential relaxed and DFT didn't, at 298 K", "standard entropy": "harmonic, on a structure that the potential relaxed and DFT didn't, at 298 K"}, "values": {"heat capacity": 21.3, "standard entropy": 21.1}, "minus_measured": {"heat capacity": 0.2, "standard entropy": 2.1}, "vCPU_hours": 0.027, "longest_run": "phonopy, phonon spectrum and thermal properties from given force constants (2 atoms): 1 s on 4 vCPUs (Intel Xeon)"}, {"method": "PET-OMat, quasi-harmonic to first order, at constant pressure, on a structure that the potential relaxed and DFT didn't, at 300 K", "program": "the learned potential PET-OMat", "relaxed_again_from": "r²SCAN", "calculation": "quasi-harmonic phonons in a learned potential", "values": {"heat capacity": 21.8}, "minus_measured": {"heat capacity": 0.7}, "vCPU_hours": 0.047, "longest_run": "The learned potential PET-OMat, relaxation, and quasi-harmonic phonons in supercells (2-atom unit cell): 34 s on 4 vCPUs (AMD EPYC)"}], "GGAs": [{"method": "PBEsol, quasi-harmonic to first order, at constant pressure, with the electrons' part, if any, at 300 K, on the crystal relaxed again in that", "program": "The DFT code; the learned potential PET-OMAD; the learned potential PET-MAD; the learned potential PET-OMat", "relaxed_again_from": "r²SCAN", "calculation": "quasi-harmonic phonons", "notes": ["Learned potentials only chose its wavevectors and screened its stability."], "values": {"heat capacity": 21.6}, "minus_measured": {"heat capacity": 0.5}, "vCPU_hours": 0.22, "longest_run": "PBEsol single point (8 atoms, 100 k-points): 13 s on 4 vCPUs (Intel Xeon)"}], "meta-GGAs": [{"method": "r²SCAN, quasi-harmonic to first order, at constant pressure, with the electrons' part, if any, at 300 K", "program": "The DFT code; the learned potential PET-OMAD; the learned potential PET-MAD; the learned potential PET-OMat", "structure_from": "r²SCAN", "calculation": "quasi-harmonic phonons", "notes": ["Learned potentials only chose its wavevectors and screened its stability."], "values": {"heat capacity": 21.4}, "minus_measured": {"heat capacity": 0.3}, "vCPU_hours": 0.27, "longest_run": "r²SCAN single point (8 atoms, 84 k-points): 29 s on 4 vCPUs (Intel Xeon)"}]}}